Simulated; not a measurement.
{"formula": "GaS", "space_group": "P6_3/mmc", "property": "thermal conductivity of the lattice", "units": {"thermal conductivity of the lattice in the basal plane": "W/(m K)", "thermal conductivity of the lattice": "W/(m K)"}, "notes": ["Defects scatter too, so a real sample's value tends to lie below a perfect crystal's.", "The starting structure is a measured one from the Crystallography Open Database, with 8 atoms in the primitive cell.", "A method without structure_from relaxed the crystal itself. Its time sums all of its runs on this crystal, with any search of magnetic orders. A method with structure_from starts from that ground state, whose runs its time leaves out, and so does one with relaxed_again_from, which then relaxes the crystal by its own method. Runs on elements and free atoms, which many crystals share, are mostly left out too. Machines differ, so like runs' times can differ severalfold. K-points are counted before symmetry."], "measured": [{"quantity": "thermal conductivity of the lattice in the basal plane", "value": 10, "conditions": "in the basal plane, at room temperature, on a bulk sample", "source": "quoted by Wickramaratne et al., arXiv:1412.2090, 2014"}], "calculated": {"other methods": [{"method": "Slack's formula on r²SCAN's elastic constants, at 300 K", "program": "dft", "structure_from": "r²SCAN", "calculation": "Christoffel's equation for sound", "qualified_as": {"thermal conductivity of the lattice": "a mean over directions"}, "notes": ["This is Slack's formula, with a Grüneisen parameter that is only guessed from Poisson's ratio. No scattering of phonons was calculated, and it is often over twofold off.", "r²SCAN has no long-range dispersion forces, so any speed that rests on contacts between neutral layers, chains or molecules is unsure."], "values": {"thermal conductivity of the lattice": 1.55}, "vCPU_hours": 0.14, "longest_run": "r²SCAN relaxation in a fixed cell for the elastic constants (8 atoms, 128 k-points, 3 steps): 18 s on 4 vCPUs (Intel Xeon)"}]}}